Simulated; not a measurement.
{"formula": "LaAl2", "space_group": "Fd-3m", "property": "sound and Debye temperature", "units": {"Debye temperature": "K"}, "notes": ["The starting structure is a calculated one from the Materials Project, with 6 atoms in the primitive cell.", "A method without structure_from relaxed the crystal itself. Its time sums all of its runs on this crystal, with any search of magnetic orders. A method with structure_from starts from that ground state, whose runs its time leaves out, and so does one with relaxed_again_from, which then relaxes the crystal by its own method. Runs on elements and free atoms, which many crystals share, are mostly left out too. Machines differ, so like runs' times can differ severalfold. K-points are counted before symmetry."], "notes_on_several_methods": [{"methods": ["B3LYP, from the polycrystal's moduli", "PBE0, from the polycrystal's moduli", "r²SCAN0, from the polycrystal's moduli", "r²SCANh, from the polycrystal's moduli"], "note": "With unscreened exchange a metal's shear constants may be further off."}, {"methods": "all", "note": "Those differ slightly, which adds to the error of any difference between the runs, and can by itself fail a check."}], "caution": "Some of these results are doubtful; see the notes after them.", "measured": [{"quantity": "Debye temperature", "value": 352, "source": "quoted by Liu et al., arXiv:2301.12773, 2023"}], "calculated": {"hybrid functionals": [{"method": "B3LYP, from the polycrystal's moduli", "program": "dft", "structure_from": "B3LYP", "calculation": "small strains in a hybrid", "notes": ["The DFT code strained the relaxed crystal in B3LYP. Its stresses are corrected for a coarse k-mesh by runs of r²SCAN."], "values": {"Debye temperature": 341}, "minus_measured": {"Debye temperature": -11}, "vCPU_hours": 1.3, "longest_run": "B3LYP relaxation in a fixed cell for the elastic constants (6 atoms, 5×5×5 k-mesh, 4 steps): 84 s on 16 vCPUs (Intel Xeon)", "notes_on_the_results": {"notes": ["With 216 k-points on the coarse mesh in place of 125, the bulk and shear moduli are 64.5 and 39.9 GPa, and single strains' stiffnesses move by up to 5%."]}}, {"method": "HSE06+D3, from the polycrystal's moduli", "program": "dft", "structure_from": "HSE06+D3", "calculation": "small strains in HSE06", "notes": ["The DFT code strained the relaxed crystal in HSE06+D3. Its stresses are corrected for a coarse k-mesh by runs of r²SCAN+rVV10."], "values": {"Debye temperature": 394}, "minus_measured": {"Debye temperature": 42}, "vCPU_hours": 1.3, "longest_run": "HSE06+D3 relaxation in a fixed cell for the elastic constants (6 atoms, 5×5×5 k-mesh, 3 steps): 74 s on 16 vCPUs (AMD EPYC)", "notes_on_the_results": {"notes": ["With 216 k-points on the coarse mesh in place of 125, the bulk and shear moduli are 78.8 and 55.9 GPa, and single strains' stiffnesses move by up to 4%."]}}, {"method": "HSE06, from the polycrystal's moduli", "program": "dft", "structure_from": "HSE06", "calculation": "small strains in HSE06", "notes": ["The DFT code strained the relaxed crystal in HSE06. Its stresses are corrected for a coarse k-mesh by runs of r²SCAN."], "values": {"Debye temperature": 376}, "minus_measured": {"Debye temperature": 24}, "vCPU_hours": 1.6, "longest_run": "HSE06 relaxation in a fixed cell for the elastic constants (6 atoms, 5×5×5 k-mesh, 4 steps): 87 s on 16 vCPUs (AMD EPYC)", "notes_on_the_results": {"notes": ["With 216 k-points on the coarse mesh in place of 125, the bulk and shear moduli are 71.1 and 50.2 GPa, and single strains' stiffnesses move by up to 4%."]}}, {"method": "HSEsol, from the polycrystal's moduli", "program": "dft", "structure_from": "HSEsol", "calculation": "small strains in a hybrid", "notes": ["The DFT code strained the relaxed crystal in HSEsol. Its stresses are corrected for a coarse k-mesh by runs of r²SCAN."], "values": {"Debye temperature": 380}, "minus_measured": {"Debye temperature": 28}, "vCPU_hours": 1.8, "longest_run": "HSEsol relaxation in a fixed cell for the elastic constants (6 atoms, 5×5×5 k-mesh, 4 steps): 2.2 min on 16 vCPUs (Intel Xeon)", "notes_on_the_results": {"notes": ["With 216 k-points on the coarse mesh in place of 125, the bulk and shear moduli are 74.3 and 51.5 GPa, and single strains' stiffnesses move by up to 4%."]}}, {"method": "PBE0, from the polycrystal's moduli", "program": "dft", "structure_from": "PBE0", "calculation": "small strains in a hybrid", "notes": ["The DFT code strained the relaxed crystal in PBE0. Its stresses are corrected for a coarse k-mesh by runs of r²SCAN."], "values": {"Debye temperature": 371}, "minus_measured": {"Debye temperature": 19}, "vCPU_hours": 1.5, "longest_run": "PBE0 relaxation in a fixed cell for the elastic constants (6 atoms, 5×5×5 k-mesh, 4 steps): 79 s on 16 vCPUs (AMD EPYC)", "notes_on_the_results": {"notes": ["With 216 k-points on the coarse mesh in place of 125, the bulk and shear moduli are 72.0 and 47.2 GPa, and single strains' stiffnesses move by up to 7%."]}}, {"method": "r²SCAN0, from the polycrystal's moduli", "program": "dft", "structure_from": "r²SCAN0", "calculation": "small strains in a hybrid", "notes": ["The DFT code strained the relaxed crystal in r²SCAN0. Its stresses are corrected for a coarse k-mesh by runs of r²SCAN."], "values": {"Debye temperature": 377}, "minus_measured": {"Debye temperature": 25}, "vCPU_hours": 1.8, "longest_run": "r²SCAN0 relaxation in a fixed cell for the elastic constants (6 atoms, 5×5×5 k-mesh, 4 steps): 1.8 min on 16 vCPUs (AMD EPYC)", "notes_on_the_results": {"notes": ["With 216 k-points on the coarse mesh in place of 125, the bulk and shear moduli are 73.2 and 47.9 GPa, and single strains' stiffnesses move by up to 8%."]}}, {"method": "r²SCANh, from the polycrystal's moduli", "program": "dft", "structure_from": "r²SCANh", "calculation": "small strains in a hybrid", "notes": ["The DFT code strained the relaxed crystal in r²SCANh. Its stresses are corrected for a coarse k-mesh by runs of r²SCAN."], "values": {"Debye temperature": 376}, "minus_measured": {"Debye temperature": 24}, "vCPU_hours": 2.0, "longest_run": "r²SCANh relaxation in a fixed cell for the elastic constants (6 atoms, 5×5×5 k-mesh, 4 steps): 2.7 min on 16 vCPUs (AMD EPYC)", "notes_on_the_results": {"notes": ["With 216 k-points on the coarse mesh in place of 125, the bulk and shear moduli are 71.8 and 49.6 GPa, and single strains' stiffnesses move by up to 3%."]}}]}, "notes_on_the_results": {"notes_on_several_methods": [{"methods": "all", "note": "r²SCAN has next to no gap there, so that correction is rough."}]}}